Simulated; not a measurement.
{"formula": "YbAgGe", "space_group": "P-62m", "property": "cell", "units": {"volume": "Å³ per atom", "a": "Å", "c": "Å"}, "notes": ["The measured volume is a single paper's, mostly at room temperature, and other papers' can differ from it by 1 or 2%.", "A calculated cell leaves out zero-point and thermal expansion, unless its method names them.", "The starting structure is a measured one from the Crystallography Open Database, with 9 atoms in the primitive cell.", "Each ground state has the lowest of a few collinear magnetic orders, which needn't be the real crystal's.", "A method without structure_from relaxed the crystal itself. Its time sums all of its runs on this crystal, with any search of magnetic orders. A method with structure_from starts from that ground state, whose runs its time leaves out, and so does one with relaxed_again_from, which then relaxes the crystal by its own method. Runs on elements and free atoms, which many crystals share, are mostly left out too. Machines differ, so like runs' times can differ severalfold. K-points are counted before symmetry."], "measured": [{"quantity": "volume", "value": 19.81, "conditions": "at an unlisted temperature", "source": "Zeitschrift für Kristallographie 212, 58, 1997; COD 8103393"}, {"quantity": "a", "value": 7.052, "conditions": "at an unlisted temperature", "source": "Zeitschrift für Kristallographie 212, 58, 1997; COD 8103393"}, {"quantity": "c", "value": 4.139, "conditions": "at an unlisted temperature", "source": "Zeitschrift für Kristallographie 212, 58, 1997; COD 8103393"}], "calculated": {"the local density approximation": [{"method": "LDA", "program": "our DFT code", "values": {"volume": 19.12, "a": 6.903, "c": 4.169}, "minus_measured": {"volume": -0.69, "a": -0.149, "c": 0.03}, "volume_above_measured_percent": -3.5, "magnetic_order": "none", "vCPU_hours": 2.3, "longest_run": "Our DFT code, LDA single point (18 atoms, 162 k-points, spin-polarised, light settings): 2.9 min on 16 vCPUs (AMD EPYC)"}], "GGAs": [{"method": "AM05", "program": "VASP 6.6.1", "values": {"volume": 19.96, "a": 7.003, "c": 4.23}, "minus_measured": {"volume": 0.15, "a": -0.049, "c": 0.091}, "volume_above_measured_percent": 0.8, "magnetic_order": "none"}, {"method": "BLYP", "program": "our DFT code", "values": {"volume": 22.66, "a": 7.381, "c": 4.322}, "minus_measured": {"volume": 2.85, "a": 0.329, "c": 0.183}, "volume_above_measured_percent": 14.4, "magnetic_order": "none", "vCPU_hours": 1.7, "longest_run": "Our DFT code, BLYP relaxation (9 atoms, 225 k-points, 5 steps): 2.2 min on 4 vCPUs (Intel Xeon)"}, {"method": "PBE", "program": "our DFT code", "values": {"volume": 21.15, "a": 7.172, "c": 4.273}, "minus_measured": {"volume": 1.34, "a": 0.12, "c": 0.134}, "volume_above_measured_percent": 6.8, "magnetic_order": "none", "vCPU_hours": 1.9, "longest_run": "Our DFT code, PBE single point (9 atoms, 200 k-points, spin-polarised, light settings): 3.3 min on 4 vCPUs (Intel Xeon)"}, {"method": "PBEsol", "program": "our DFT code", "notes": ["PBEsol puts Yb's filled 4f levels too high, which narrows the gap of a compound of divalent Yb or closes it, and its volume can be 10% too small."], "values": {"volume": 19.9, "a": 7.011, "c": 4.207}, "minus_measured": {"volume": 0.09, "a": -0.041, "c": 0.068}, "volume_above_measured_percent": 0.5, "magnetic_order": "none", "vCPU_hours": 1.5, "longest_run": "Our DFT code, PBEsol single point (9 atoms, 225 k-points, spin-polarised, light settings): 1.8 min on 4 vCPUs (AMD EPYC)"}, {"method": "revPBE", "program": "our DFT code", "values": {"volume": 21.8, "a": 7.249, "c": 4.311}, "minus_measured": {"volume": 1.99, "a": 0.197, "c": 0.172}, "volume_above_measured_percent": 10.0, "magnetic_order": "none", "vCPU_hours": 2.1, "longest_run": "Our DFT code, revPBE single point (9 atoms, 200 k-points, spin-polarised, light settings): 2.7 min on 4 vCPUs (Intel Xeon)"}, {"method": "RPBE", "program": "our DFT code", "values": {"volume": 22.05, "a": 7.28, "c": 4.324}, "minus_measured": {"volume": 2.24, "a": 0.228, "c": 0.185}, "volume_above_measured_percent": 11.3, "magnetic_order": "none", "vCPU_hours": 1.5, "longest_run": "Our DFT code, RPBE single point (9 atoms, 200 k-points, spin-polarised, light settings): 2.6 min on 4 vCPUs (Intel Xeon)"}], "GGAs with dispersion forces": [{"method": "BEEF-vdW", "program": "VASP 6.6.1", "values": {"volume": 21.76, "a": 7.257, "c": 4.295}, "minus_measured": {"volume": 1.95, "a": 0.205, "c": 0.156}, "volume_above_measured_percent": 9.9, "magnetic_order": "none"}, {"method": "optB86b-vdW", "program": "VASP 6.6.1", "values": {"volume": 20.43, "a": 7.075, "c": 4.241}, "minus_measured": {"volume": 0.62, "a": 0.023, "c": 0.102}, "volume_above_measured_percent": 3.2, "magnetic_order": "none"}, {"method": "optB88-vdW", "program": "VASP 6.6.1", "values": {"volume": 20.9, "a": 7.161, "c": 4.236}, "minus_measured": {"volume": 1.09, "a": 0.109, "c": 0.097}, "volume_above_measured_percent": 5.5, "magnetic_order": "none"}, {"method": "PBE+D3", "program": "our DFT code", "values": {"volume": 20.11, "a": 7.045, "c": 4.212}, "minus_measured": {"volume": 0.3, "a": -0.007, "c": 0.073}, "volume_above_measured_percent": 1.6, "magnetic_order": "none", "vCPU_hours": 2.0, "longest_run": "Our DFT code, PBE+D3 single point (9 atoms, 225 k-points, spin-polarised, light settings): 2.1 min on 4 vCPUs (AMD EPYC)"}, {"method": "rev-vdW-DF2", "program": "VASP 6.6.1", "values": {"volume": 20.53, "a": 7.099, "c": 4.233}, "minus_measured": {"volume": 0.72, "a": 0.047, "c": 0.094}, "volume_above_measured_percent": 3.7, "magnetic_order": "none"}, {"method": "revPBE+D3", "program": "our DFT code", "values": {"volume": 19.81, "a": 7.004, "c": 4.195}, "minus_measured": {"volume": 0.0, "a": -0.048, "c": 0.056}, "volume_above_measured_percent": 0.0, "magnetic_order": "none", "vCPU_hours": 1.9, "longest_run": "Our DFT code, revPBE+D3 relaxation (9 atoms, 225 k-points, 7 steps): 3.0 min on 4 vCPUs (Intel Xeon)"}, {"method": "rVV10", "program": "VASP 6.6.1", "values": {"volume": 21.39, "a": 7.211, "c": 4.276}, "minus_measured": {"volume": 1.58, "a": 0.159, "c": 0.137}, "volume_above_measured_percent": 8.0, "magnetic_order": "none"}, {"method": "vdW-DF-cx", "program": "VASP 6.6.1", "values": {"volume": 19.97, "a": 7.017, "c": 4.214}, "minus_measured": {"volume": 0.16, "a": -0.035, "c": 0.075}, "volume_above_measured_percent": 0.8, "magnetic_order": "none"}, {"method": "vdW-DF2", "program": "VASP 6.6.1", "values": {"volume": 23.57, "a": 7.647, "c": 4.189}, "minus_measured": {"volume": 3.76, "a": 0.595, "c": 0.05}, "volume_above_measured_percent": 19.0, "magnetic_order": "none"}, {"method": "vdW-DF3-opt2", "program": "VASP 6.6.1", "values": {"volume": 20.37, "a": 7.073, "c": 4.232}, "minus_measured": {"volume": 0.56, "a": 0.021, "c": 0.093}, "volume_above_measured_percent": 2.8, "magnetic_order": "none"}], "meta-GGAs": [{"method": "MS2", "program": "VASP 6.6.1", "notes": ["In our tests on magnetic metals, MS2's runs in VASP on one structure settled in states up to 0.17 eV per atom apart."], "values": {"volume": 19.89, "a": 6.994, "c": 4.226}, "minus_measured": {"volume": 0.08, "a": -0.058, "c": 0.087}, "volume_above_measured_percent": 0.4, "magnetic_order": "ferrimagnetic, undecided", "notes_on_the_results": {"notes": ["Its ground state is ferrimagnetic by opposed spins, unequal in size or number, on sites that are all alike in the starting structure."]}}, {"method": "OFR2", "program": "VASP 6.6.1", "values": {"volume": 20.01, "a": 7.025, "c": 4.213}, "minus_measured": {"volume": 0.2, "a": -0.027, "c": 0.074}, "volume_above_measured_percent": 1.0, "magnetic_order": "none"}, {"method": "revTPSS", "program": "VASP 6.6.1", "values": {"volume": 20.0, "a": 7.006, "c": 4.236}, "minus_measured": {"volume": 0.19, "a": -0.046, "c": 0.097}, "volume_above_measured_percent": 1.0, "magnetic_order": "none"}, {"method": "r²SCAN", "program": "our DFT code", "values": {"volume": 20.61, "a": 7.108, "c": 4.239}, "minus_measured": {"volume": 0.8, "a": 0.056, "c": 0.1}, "volume_above_measured_percent": 4.1, "magnetic_order": "ferromagnetic, undecided", "vCPU_hours": 16, "longest_run": "Our DFT code, r²SCAN single point (18 atoms, 288 k-points, spin-polarised): 10 min on 32 vCPUs (AMD EPYC)"}, {"method": "r²SCAN+D3", "program": "our DFT code", "values": {"volume": 20.16, "a": 7.052, "c": 4.212}, "minus_measured": {"volume": 0.35, "a": 0.0, "c": 0.073}, "volume_above_measured_percent": 1.8, "magnetic_order": "ferromagnetic, undecided", "vCPU_hours": 17, "longest_run": "Our DFT code, r²SCAN+D3 single point (18 atoms, 288 k-points, spin-polarised): 16 min on 32 vCPUs (Intel Xeon)"}, {"method": "r²SCAN+D4", "program": "our DFT code", "values": {"volume": 20.36, "a": 7.078, "c": 4.224}, "minus_measured": {"volume": 0.55, "a": 0.026, "c": 0.085}, "volume_above_measured_percent": 2.8, "magnetic_order": "ferromagnetic, undecided", "vCPU_hours": 31, "longest_run": "Our DFT code, r²SCAN+D4 single point (18 atoms, 288 k-points, spin-polarised): 25 min on 32 vCPUs (AMD EPYC)"}, {"method": "r²SCAN+rVV10", "program": "our DFT code", "values": {"volume": 20.24, "a": 7.06, "c": 4.22}, "minus_measured": {"volume": 0.43, "a": 0.008, "c": 0.081}, "volume_above_measured_percent": 2.2, "magnetic_order": "ferromagnetic, undecided", "vCPU_hours": 19, "longest_run": "Our DFT code, r²SCAN+rVV10 single point (18 atoms, 288 k-points, spin-polarised): 10 min on 32 vCPUs (AMD EPYC)"}, {"method": "SCAN", "program": "VASP 6.6.1", "values": {"volume": 19.95, "a": 6.988, "c": 4.246}, "minus_measured": {"volume": 0.14, "a": -0.064, "c": 0.107}, "volume_above_measured_percent": 0.7, "magnetic_order": "none"}], "hybrid functionals": [{"method": "B3LYP", "program": "our DFT code", "values": {"volume": 22.72, "a": 7.31, "c": 4.42}, "minus_measured": {"volume": 2.91, "a": 0.258, "c": 0.281}, "volume_above_measured_percent": 14.7, "magnetic_order": "none", "vCPU_hours": 22, "longest_run": "Our DFT code, B3LYP single point (9 atoms, 96 k-points, spin-polarised): 11 min on 16 vCPUs (Intel Xeon)"}, {"method": "HSE06", "program": "our DFT code", "values": {"volume": 21.6, "a": 7.113, "c": 4.437}, "minus_measured": {"volume": 1.79, "a": 0.061, "c": 0.298}, "volume_above_measured_percent": 9.0, "magnetic_order": "none", "vCPU_hours": 21, "longest_run": "Our DFT code, r²SCAN single point (18 atoms, 288 k-points, spin-polarised): 10 min on 32 vCPUs (AMD EPYC)"}, {"method": "HSE06+D3", "program": "our DFT code", "values": {"volume": 20.06, "a": 6.928, "c": 4.344}, "minus_measured": {"volume": 0.25, "a": -0.124, "c": 0.205}, "volume_above_measured_percent": 1.3, "magnetic_order": "none", "vCPU_hours": 22, "longest_run": "Our DFT code, r²SCAN+rVV10 single point (18 atoms, 288 k-points, spin-polarised): 10 min on 32 vCPUs (AMD EPYC)"}, {"method": "HSEsol", "program": "our DFT code", "values": {"volume": 20.62, "a": 6.995, "c": 4.38}, "minus_measured": {"volume": 0.81, "a": -0.057, "c": 0.241}, "volume_above_measured_percent": 4.1, "magnetic_order": "none", "vCPU_hours": 20, "longest_run": "Our DFT code, r²SCAN single point (18 atoms, 288 k-points, spin-polarised): 10 min on 32 vCPUs (AMD EPYC)"}, {"method": "PBE0", "program": "our DFT code", "values": {"volume": 21.55, "a": 7.128, "c": 4.407}, "minus_measured": {"volume": 1.74, "a": 0.076, "c": 0.268}, "volume_above_measured_percent": 8.8, "magnetic_order": "none", "vCPU_hours": 20, "longest_run": "Our DFT code, r²SCAN single point (18 atoms, 288 k-points, spin-polarised): 10 min on 32 vCPUs (AMD EPYC)"}, {"method": "r²SCAN0", "program": "our DFT code", "values": {"volume": 19.84, "a": 7.045, "c": 4.155}, "minus_measured": {"volume": 0.03, "a": -0.007, "c": 0.016}, "volume_above_measured_percent": 0.2, "magnetic_order": "ferromagnetic", "vCPU_hours": 25, "longest_run": "Our DFT code, r²SCAN single point (18 atoms, 288 k-points, spin-polarised): 10 min on 32 vCPUs (AMD EPYC)"}]}, "without_a_value": [{"methods": ["LAK in VASP"], "why": "It gave no result. The electrons settled in another state when the bands were calculated."}, {"methods": ["r²SCAN in VASP"], "why": "It gave no result. It was stopped before it finished."}, {"methods": ["r²SCANh in our DFT code"], "why": "It gave no result. The electrons did not reach self-consistency."}]}